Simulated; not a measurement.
{"formula": "BaEr2ZnO5", "space_group": "Pnma", "property": "cell", "units": {"volume": "Å³ per atom", "a": "Å", "b": "Å", "c": "Å"}, "notes": ["The measured volume is a single paper's, mostly at room temperature, and other papers' can differ from it by 1 or 2%.", "A calculated cell leaves out zero-point and thermal expansion, unless its method names them.", "The starting structure is a measured one from the Crystallography Open Database, with 36 atoms in the primitive cell.", "Our PAW files hold the 4f electrons of Er in the core, as those of a trivalent ion, so its 4f moments and levels are left out unless a method treats that shell by name.", "A method without structure_from relaxed the crystal itself. Its time sums all of its runs on this crystal, with any search of magnetic orders. A method with structure_from starts from that ground state, whose runs its time leaves out, and so does one with relaxed_again_from, which then relaxes the crystal by its own method. Runs on elements and free atoms, which many crystals share, are mostly left out too. Machines differ, so like runs' times can differ severalfold. K-points are counted before symmetry."], "measured": [{"quantity": "volume", "value": 13.7, "conditions": "at an unlisted temperature", "source": "Kaduk et al., Journal of Research of the National Institute of Standards and Technology, 1999; COD 1521352"}, {"quantity": "a", "value": 12.298, "conditions": "at an unlisted temperature", "source": "Kaduk et al., Journal of Research of the National Institute of Standards and Technology, 1999; COD 1521352"}, {"quantity": "b", "value": 5.694, "conditions": "at an unlisted temperature", "source": "Kaduk et al., Journal of Research of the National Institute of Standards and Technology, 1999; COD 1521352"}, {"quantity": "c", "value": 7.045, "conditions": "at an unlisted temperature", "source": "Kaduk et al., Journal of Research of the National Institute of Standards and Technology, 1999; COD 1521352"}], "calculated": {"the local density approximation": [{"method": "LDA", "program": "dft", "values": {"volume": 12.81, "a": 12.026, "b": 5.573, "c": 6.881}, "minus_measured": {"volume": -0.89, "a": -0.272, "b": -0.121, "c": -0.164}, "volume_above_measured_percent": -6.5, "vCPU_hours": 0.42, "longest_run": "LDA single point (36 atoms, 24 k-points, spin-polarised): 77 s on 4 vCPUs (Intel Xeon)"}], "GGAs": [{"method": "BLYP", "program": "dft", "values": {"volume": 14.36, "a": 12.467, "b": 5.773, "c": 7.184}, "minus_measured": {"volume": 0.66, "a": 0.169, "b": 0.079, "c": 0.139}, "volume_above_measured_percent": 4.8, "vCPU_hours": 0.67, "longest_run": "BLYP single point (36 atoms, 80 k-points): 73 s on 4 vCPUs (Intel Xeon)"}, {"method": "PBE", "program": "dft", "values": {"volume": 13.83, "a": 12.321, "b": 5.707, "c": 7.081}, "minus_measured": {"volume": 0.13, "a": 0.023, "b": 0.013, "c": 0.036}, "volume_above_measured_percent": 0.9, "vCPU_hours": 0.72, "longest_run": "PBE relaxation (36 atoms, 24 k-points, 9 steps): 62 s on 16 vCPUs (AMD EPYC)"}, {"method": "PBEsol", "program": "dft", "values": {"volume": 13.23, "a": 12.151, "b": 5.63, "c": 6.964}, "minus_measured": {"volume": -0.47, "a": -0.147, "b": -0.064, "c": -0.081}, "volume_above_measured_percent": -3.4, "vCPU_hours": 0.65, "longest_run": "PBEsol single point (36 atoms, 24 k-points, spin-polarised): 83 s on 4 vCPUs (Intel Xeon)"}, {"method": "revPBE", "program": "dft", "values": {"volume": 14.15, "a": 12.409, "b": 5.747, "c": 7.144}, "minus_measured": {"volume": 0.45, "a": 0.111, "b": 0.053, "c": 0.099}, "volume_above_measured_percent": 3.3, "vCPU_hours": 0.96, "longest_run": "revPBE relaxation (36 atoms, 24 k-points, 7 steps): 2.1 min on 16 vCPUs (AMD EPYC)"}, {"method": "RPBE", "program": "dft", "values": {"volume": 14.28, "a": 12.443, "b": 5.762, "c": 7.169}, "minus_measured": {"volume": 0.58, "a": 0.145, "b": 0.068, "c": 0.124}, "volume_above_measured_percent": 4.2, "vCPU_hours": 0.95, "longest_run": "RPBE relaxation (36 atoms, 24 k-points, 7 steps): 2.1 min on 16 vCPUs (AMD EPYC)"}], "GGAs with dispersion forces": [{"method": "PBE+D3", "program": "dft", "values": {"volume": 13.53, "a": 12.236, "b": 5.671, "c": 7.017}, "minus_measured": {"volume": -0.17, "a": -0.062, "b": -0.023, "c": -0.028}, "volume_above_measured_percent": -1.3, "vCPU_hours": 0.75, "longest_run": "PBE+D3 single point (36 atoms, 24 k-points, spin-polarised): 84 s on 4 vCPUs (Intel Xeon)"}, {"method": "revPBE+D3", "program": "dft", "values": {"volume": 13.56, "a": 12.247, "b": 5.677, "c": 7.021}, "minus_measured": {"volume": -0.14, "a": -0.051, "b": -0.017, "c": -0.024}, "volume_above_measured_percent": -1.0, "vCPU_hours": 0.6, "longest_run": "revPBE+D3 single point with band energies (36 atoms, 24 k-points, bands at 15 k-points): 56 s on 4 vCPUs (Intel Xeon)"}], "meta-GGAs": [{"method": "r²SCAN", "program": "dft", "values": {"volume": 13.45, "a": 12.22, "b": 5.662, "c": 7}, "minus_measured": {"volume": -0.25, "a": -0.078, "b": -0.032, "c": -0.045}, "volume_above_measured_percent": -1.8, "vCPU_hours": 0.45, "longest_run": "r²SCAN single point with band energies (36 atoms, 24 k-points, bands at 60 k-points): 48 s on 16 vCPUs (Intel Xeon)"}, {"method": "r²SCAN+D3", "program": "dft", "values": {"volume": 13.32, "a": 12.182, "b": 5.646, "c": 6.972}, "minus_measured": {"volume": -0.38, "a": -0.116, "b": -0.048, "c": -0.073}, "volume_above_measured_percent": -2.8, "vCPU_hours": 0.37, "longest_run": "r²SCAN+D3 single point with band energies (36 atoms, 24 k-points, bands at 4 k-points): 28 s on 4 vCPUs (Intel Xeon)"}, {"method": "r²SCAN+D4", "program": "dft", "values": {"volume": 13.36, "a": 12.193, "b": 5.65, "c": 6.982}, "minus_measured": {"volume": -0.34, "a": -0.105, "b": -0.044, "c": -0.063}, "volume_above_measured_percent": -2.5, "vCPU_hours": 0.64, "longest_run": "r²SCAN+D4 relaxation (36 atoms, 24 k-points, 6 steps): 52 s on 16 vCPUs (Intel Xeon)"}, {"method": "r²SCAN+rVV10", "program": "dft", "values": {"volume": 13.3, "a": 12.179, "b": 5.644, "c": 6.967}, "minus_measured": {"volume": -0.4, "a": -0.119, "b": -0.05, "c": -0.078}, "volume_above_measured_percent": -2.9, "vCPU_hours": 0.74, "longest_run": "r²SCAN+rVV10 single point with band energies (36 atoms, 24 k-points, bands at 60 k-points): 59 s on 16 vCPUs (Intel Xeon)"}], "hybrid functionals": [{"method": "B3LYP", "program": "dft", "values": {"volume": 13.94, "a": 12.348, "b": 5.717, "c": 7.107}, "minus_measured": {"volume": 0.24, "a": 0.05, "b": 0.023, "c": 0.062}, "volume_above_measured_percent": 1.7, "vCPU_hours": 5.8, "longest_run": "B3LYP relaxation (36 atoms, 8 k-points, 8 steps): 16 min on 16 vCPUs (Intel Xeon)"}, {"method": "HSE06", "program": "dft", "values": {"volume": 13.48, "a": 12.226, "b": 5.656, "c": 7.016}, "minus_measured": {"volume": -0.22, "a": -0.072, "b": -0.038, "c": -0.029}, "volume_above_measured_percent": -1.7, "vCPU_hours": 3.4, "longest_run": "HSE06 single point with band energies (36 atoms, 18 k-points, bands at 1 k-point): 5.7 min on 16 vCPUs (AMD EPYC)"}, {"method": "HSE06+D3", "program": "dft", "values": {"volume": 13.07, "a": 12.104, "b": 5.608, "c": 6.933}, "minus_measured": {"volume": -0.63, "a": -0.194, "b": -0.086, "c": -0.112}, "volume_above_measured_percent": -4.6, "vCPU_hours": 4.4, "longest_run": "HSE06+D3 relaxation (36 atoms, 8 k-points, 6 steps): 9.9 min on 16 vCPUs (Intel Xeon)"}, {"method": "HSEsol", "program": "dft", "values": {"volume": 13.08, "a": 12.104, "b": 5.606, "c": 6.939}, "minus_measured": {"volume": -0.62, "a": -0.194, "b": -0.088, "c": -0.106}, "volume_above_measured_percent": -4.6, "vCPU_hours": 4.8, "longest_run": "HSEsol relaxation (36 atoms, 8 k-points, 7 steps): 12 min on 16 vCPUs (Intel Xeon)"}, {"method": "PBE0", "program": "dft", "values": {"volume": 13.47, "a": 12.219, "b": 5.657, "c": 7.015}, "minus_measured": {"volume": -0.23, "a": -0.079, "b": -0.037, "c": -0.03}, "volume_above_measured_percent": -1.7, "vCPU_hours": 3.5, "longest_run": "PBE0 relaxation (36 atoms, 8 k-points, 6 steps): 7.0 min on 16 vCPUs (AMD EPYC)"}, {"method": "r²SCAN0", "program": "dft", "values": {"volume": 13.29, "a": 12.168, "b": 5.637, "c": 6.973}, "minus_measured": {"volume": -0.41, "a": -0.13, "b": -0.057, "c": -0.072}, "volume_above_measured_percent": -3.0, "vCPU_hours": 6.6, "longest_run": "r²SCAN0 relaxation (36 atoms, 8 k-points, 6 steps): 17 min on 16 vCPUs (AMD EPYC)"}, {"method": "r²SCANh", "program": "dft", "values": {"volume": 13.38, "a": 12.203, "b": 5.651, "c": 6.985}, "minus_measured": {"volume": -0.32, "a": -0.095, "b": -0.043, "c": -0.06}, "volume_above_measured_percent": -2.4, "vCPU_hours": 2.7, "longest_run": "r²SCANh relaxation (36 atoms, 8 k-points, 5 steps): 4.9 min on 16 vCPUs (AMD EPYC)"}]}}